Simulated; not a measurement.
{"formula": "BiB3O6", "space_group": "C2", "property": "cell", "units": {"volume": "Å³ per atom", "a": "Å", "b": "Å", "c": "Å", "β": "degrees"}, "notes": ["The measured volume is a single paper's, mostly at room temperature, and other papers' can differ from it by 1 or 2%.", "A calculated cell leaves out zero-point and thermal expansion, unless its method names them.", "The starting structure is a measured one from the Crystallography Open Database, with 10 atoms in the primitive cell.", "The measured cell has been carried to the calculated one's setting, which needn't be its paper's.", "A method without structure_from relaxed the crystal itself. Its time sums all of its runs on this crystal, with any search of magnetic orders. A method with structure_from starts from that ground state, whose runs its time leaves out, and so does one with relaxed_again_from, which then relaxes the crystal by its own method. Runs on elements and free atoms, which many crystals share, are mostly left out too. Machines differ, so like runs' times can differ severalfold. K-points are counted before symmetry."], "caution": "Some of these results are doubtful; see the notes after them.", "measured": [{"quantity": "volume", "value": 11.13, "conditions": "at an unlisted temperature", "source": "Acta Crystallographica C 40, 343, 1984; COD 2018871"}, {"quantity": "a", "value": 7.116, "conditions": "at an unlisted temperature", "source": "Acta Crystallographica C 40, 343, 1984; COD 2018871"}, {"quantity": "b", "value": 4.993, "conditions": "at an unlisted temperature", "source": "Acta Crystallographica C 40, 343, 1984; COD 2018871"}, {"quantity": "c", "value": 6.508, "conditions": "at an unlisted temperature", "source": "Acta Crystallographica C 40, 343, 1984; COD 2018871"}, {"quantity": "β", "value": 105.62, "conditions": "at an unlisted temperature", "source": "Acta Crystallographica C 40, 343, 1984; COD 2018871"}], "calculated": {"the local density approximation": [{"method": "LDA", "program": "our DFT code", "values": {"volume": 10.51, "a": 7.234, "b": 4.663, "c": 6.425, "β": 104.08}, "minus_measured": {"volume": -0.62, "a": 0.118, "b": -0.33, "c": -0.083, "β": -1.54}, "volume_above_measured_percent": -5.6, "vCPU_hours": 0.098, "longest_run": "Our DFT code, LDA relaxation (10 atoms, 96 k-points, 15 steps): 47 s on 4 vCPUs (AMD EPYC)"}], "GGAs": [{"method": "AM05", "program": "VASP 6.6.1", "caution": "Some of these results are doubtful; see the notes after them.", "values": {"volume": 12.14, "a": 6.853, "b": 5.524, "c": 6.642, "β": 104.98}, "minus_measured": {"volume": 1.01, "a": -0.263, "b": 0.531, "c": 0.134, "β": -0.64}, "volume_above_measured_percent": 9.1}, {"method": "BLYP", "program": "our DFT code", "caution": "Some of these results are doubtful; see the notes after them.", "values": {"volume": 12.98, "a": 6.872, "b": 5.731, "c": 6.802, "β": 104.26}, "minus_measured": {"volume": 1.85, "a": -0.244, "b": 0.738, "c": 0.294, "β": -1.36}, "volume_above_measured_percent": 16.6, "vCPU_hours": 0.12, "longest_run": "Our DFT code, BLYP relaxation (10 atoms, 96 k-points, 17 steps): 63 s on 4 vCPUs (AMD EPYC)"}, {"method": "PBE", "program": "our DFT code", "caution": "Some of these results are doubtful; see the notes after them.", "values": {"volume": 12.42, "a": 6.887, "b": 5.577, "c": 6.697, "β": 105.04}, "minus_measured": {"volume": 1.29, "a": -0.229, "b": 0.584, "c": 0.189, "β": -0.58}, "volume_above_measured_percent": 11.5, "vCPU_hours": 0.12, "longest_run": "Our DFT code, PBE relaxation (10 atoms, 96 k-points, 16 steps): 54 s on 4 vCPUs (AMD EPYC)"}, {"method": "PBEsol", "program": "our DFT code", "values": {"volume": 11.65, "a": 6.98, "b": 5.264, "c": 6.572, "β": 105.23}, "minus_measured": {"volume": 0.52, "a": -0.136, "b": 0.271, "c": 0.064, "β": -0.39}, "volume_above_measured_percent": 4.6, "vCPU_hours": 0.11, "longest_run": "Our DFT code, PBEsol relaxation (10 atoms, 96 k-points, 15 steps): 47 s on 4 vCPUs (AMD EPYC)"}, {"method": "revPBE", "program": "our DFT code", "caution": "Some of these results are doubtful; see the notes after them.", "values": {"volume": 13.03, "a": 6.851, "b": 5.765, "c": 6.8, "β": 103.99}, "minus_measured": {"volume": 1.9, "a": -0.265, "b": 0.772, "c": 0.292, "β": -1.63}, "volume_above_measured_percent": 17.0, "vCPU_hours": 0.12, "longest_run": "Our DFT code, revPBE relaxation (10 atoms, 96 k-points, 17 steps): 64 s on 4 vCPUs (AMD EPYC)"}, {"method": "RPBE", "program": "our DFT code", "caution": "Some of these results are doubtful; see the notes after them.", "values": {"volume": 13.15, "a": 6.852, "b": 5.798, "c": 6.821, "β": 103.86}, "minus_measured": {"volume": 2.02, "a": -0.264, "b": 0.805, "c": 0.313, "β": -1.76}, "volume_above_measured_percent": 18.1, "vCPU_hours": 0.13, "longest_run": "Our DFT code, RPBE relaxation (10 atoms, 96 k-points, 17 steps): 65 s on 4 vCPUs (AMD EPYC)"}, {"method": "PBEsol, at 300 K with vibrations, on the crystal relaxed again in that", "program": "Our DFT code; the learned potential PET-OMAD; the learned potential PET-MAD; the learned potential PET-OMat", "relaxed_again_from": "r²SCAN", "calculation": "quasi-harmonic phonons", "notes": ["Learned potentials only chose its wavevectors and screened its stability."], "values": {"volume": 11.83}, "details": {"volume": "and 11.66 without them"}, "minus_measured": {"volume": 0.7}, "vCPU_hours": 13, "longest_run": "Our DFT code, PBEsol single point (40 atoms, 24 k-points): 45 s on 4 vCPUs (Intel Xeon)"}], "GGAs with dispersion forces": [{"method": "BEEF-vdW", "program": "VASP 6.6.1", "values": {"volume": 12.33, "a": 6.946, "b": 5.509, "c": 6.692, "β": 105.61}, "minus_measured": {"volume": 1.2, "a": -0.17, "b": 0.516, "c": 0.184, "β": -0.01}, "volume_above_measured_percent": 10.7}, {"method": "optB86b-vdW", "program": "VASP 6.6.1", "values": {"volume": 11.12, "a": 7.25, "b": 4.857, "c": 6.529, "β": 104.72}, "minus_measured": {"volume": -0.01, "a": 0.134, "b": -0.136, "c": 0.021, "β": -0.9}, "volume_above_measured_percent": -0.1}, {"method": "optB88-vdW", "program": "VASP 6.6.1", "values": {"volume": 11.27, "a": 7.228, "b": 4.922, "c": 6.553, "β": 104.88}, "minus_measured": {"volume": 0.14, "a": 0.112, "b": -0.071, "c": 0.045, "β": -0.74}, "volume_above_measured_percent": 1.2}, {"method": "PBE+D3", "program": "our DFT code", "values": {"volume": 11.5, "a": 7.124, "b": 5.09, "c": 6.572, "β": 105.14}, "minus_measured": {"volume": 0.37, "a": 0.008, "b": 0.097, "c": 0.064, "β": -0.48}, "volume_above_measured_percent": 3.3, "vCPU_hours": 0.07, "longest_run": "Our DFT code, PBE+D3 relaxation (10 atoms, 96 k-points, 9 steps): 25 s on 4 vCPUs (AMD EPYC)"}, {"method": "rev-vdW-DF2", "program": "VASP 6.6.1", "values": {"volume": 11.28, "a": 7.205, "b": 4.945, "c": 6.549, "β": 104.88}, "minus_measured": {"volume": 0.15, "a": 0.089, "b": -0.048, "c": 0.041, "β": -0.74}, "volume_above_measured_percent": 1.3}, {"method": "revPBE+D3", "program": "our DFT code", "values": {"volume": 11.2, "a": 7.262, "b": 4.881, "c": 6.536, "β": 104.88}, "minus_measured": {"volume": 0.07, "a": 0.146, "b": -0.112, "c": 0.028, "β": -0.74}, "volume_above_measured_percent": 0.5, "vCPU_hours": 0.1, "longest_run": "Our DFT code, revPBE+D3 relaxation (10 atoms, 96 k-points, 13 steps): 44 s on 4 vCPUs (AMD EPYC)"}, {"method": "rVV10", "program": "VASP 6.6.1", "values": {"volume": 11.36, "a": 7.262, "b": 4.922, "c": 6.58, "β": 104.87}, "minus_measured": {"volume": 0.23, "a": 0.146, "b": -0.071, "c": 0.072, "β": -0.75}, "volume_above_measured_percent": 2.1}, {"method": "vdW-DF-cx", "program": "VASP 6.6.1", "values": {"volume": 11.0, "a": 7.276, "b": 4.794, "c": 6.512, "β": 104.43}, "minus_measured": {"volume": -0.13, "a": 0.16, "b": -0.199, "c": 0.004, "β": -1.19}, "volume_above_measured_percent": -1.2}, {"method": "vdW-DF2", "program": "VASP 6.6.1", "values": {"volume": 12.25, "a": 7.08, "b": 5.37, "c": 6.704, "β": 106}, "minus_measured": {"volume": 1.12, "a": -0.036, "b": 0.377, "c": 0.196, "β": 0.38}, "volume_above_measured_percent": 10.0}, {"method": "vdW-DF3-opt2", "program": "VASP 6.6.1", "values": {"volume": 11.09, "a": 7.239, "b": 4.856, "c": 6.525, "β": 104.72}, "minus_measured": {"volume": -0.04, "a": 0.123, "b": -0.137, "c": 0.017, "β": -0.9}, "volume_above_measured_percent": -0.4}], "meta-GGAs": [{"method": "LAK", "program": "VASP 6.6.1", "values": {"volume": 11.49, "a": 7.113, "b": 5.095, "c": 6.583, "β": 105.66}, "minus_measured": {"volume": 0.36, "a": -0.003, "b": 0.102, "c": 0.075, "β": 0.04}, "volume_above_measured_percent": 3.2}, {"method": "MS2", "program": "VASP 6.6.1", "values": {"volume": 11.49, "a": 6.984, "b": 5.205, "c": 6.556, "β": 105.36}, "minus_measured": {"volume": 0.36, "a": -0.132, "b": 0.212, "c": 0.048, "β": -0.26}, "volume_above_measured_percent": 3.2}, {"method": "revTPSS", "program": "VASP 6.6.1", "values": {"volume": 11.88, "a": 6.951, "b": 5.36, "c": 6.613, "β": 105.26}, "minus_measured": {"volume": 0.75, "a": -0.165, "b": 0.367, "c": 0.105, "β": -0.36}, "volume_above_measured_percent": 6.7}, {"method": "r²SCAN", "program": "our DFT code", "values": {"volume": 11.37, "a": 7.09, "b": 5.077, "c": 6.545, "β": 105.25}, "minus_measured": {"volume": 0.24, "a": -0.026, "b": 0.084, "c": 0.037, "β": -0.37}, "volume_above_measured_percent": 2.1, "vCPU_hours": 0.12, "longest_run": "Our DFT code, r²SCAN relaxation (10 atoms, 96 k-points, 8 steps): 42 s on 4 vCPUs (AMD EPYC)"}, {"method": "r²SCAN", "program": "VASP 6.6.1", "values": {"volume": 11.35, "a": 7.095, "b": 5.064, "c": 6.546, "β": 105.17}, "minus_measured": {"volume": 0.22, "a": -0.021, "b": 0.071, "c": 0.038, "β": -0.45}, "volume_above_measured_percent": 1.9}, {"method": "r²SCAN+D3", "program": "our DFT code", "values": {"volume": 10.98, "a": 7.187, "b": 4.865, "c": 6.498, "β": 104.89}, "minus_measured": {"volume": -0.15, "a": 0.071, "b": -0.128, "c": -0.01, "β": -0.73}, "volume_above_measured_percent": -1.4, "vCPU_hours": 0.14, "longest_run": "Our DFT code, r²SCAN+D3 relaxation (10 atoms, 96 k-points, 11 steps): 53 s on 4 vCPUs (AMD EPYC)"}, {"method": "r²SCAN+D4", "program": "our DFT code", "values": {"volume": 10.99, "a": 7.184, "b": 4.873, "c": 6.499, "β": 104.91}, "minus_measured": {"volume": -0.14, "a": 0.068, "b": -0.12, "c": -0.009, "β": -0.71}, "volume_above_measured_percent": -1.3, "vCPU_hours": 0.14, "longest_run": "Our DFT code, r²SCAN+D4 relaxation (10 atoms, 96 k-points, 12 steps): 56 s on 4 vCPUs (AMD EPYC)"}, {"method": "r²SCAN+rVV10", "program": "our DFT code", "values": {"volume": 10.8, "a": 7.24, "b": 4.765, "c": 6.475, "β": 104.7}, "minus_measured": {"volume": -0.33, "a": 0.124, "b": -0.228, "c": -0.033, "β": -0.92}, "volume_above_measured_percent": -3.0, "vCPU_hours": 0.27, "longest_run": "Our DFT code, r²SCAN+rVV10 single point (10 atoms, 96 k-points, spin-polarised): 41 s on 4 vCPUs (Intel Xeon Platinum 8488C)"}, {"method": "SCAN", "program": "VASP 6.6.1", "values": {"volume": 11.16, "a": 7.14, "b": 4.966, "c": 6.517, "β": 105.04}, "minus_measured": {"volume": 0.03, "a": 0.024, "b": -0.027, "c": 0.009, "β": -0.58}, "volume_above_measured_percent": 0.2}, {"method": "r²SCAN, at 300 K with vibrations", "program": "Our DFT code; the learned potential PET-OMAD; the learned potential PET-MAD; the learned potential PET-OMat", "structure_from": "r²SCAN", "calculation": "quasi-harmonic phonons", "notes": ["Learned potentials only chose its wavevectors and screened its stability."], "values": {"volume": 11.55}, "details": {"volume": "and 11.37 without them"}, "minus_measured": {"volume": 0.42}, "vCPU_hours": 30, "longest_run": "Our DFT code, r²SCAN single point (40 atoms, 24 k-points): 46 s on 16 vCPUs (Intel Xeon)"}], "hybrid functionals": [{"method": "B3LYP", "program": "our DFT code", "caution": "Some of these results are doubtful; see the notes after them.", "values": {"volume": 12.34, "a": 6.881, "b": 5.56, "c": 6.683, "β": 105.1}, "minus_measured": {"volume": 1.21, "a": -0.235, "b": 0.567, "c": 0.175, "β": -0.52}, "volume_above_measured_percent": 10.9, "vCPU_hours": 0.29, "longest_run": "Our DFT code, B3LYP single point with band energies (10 atoms, 48 k-points, bands at 3 k-points): 20 s on 16 vCPUs (AMD EPYC)"}, {"method": "HSE06", "program": "our DFT code", "values": {"volume": 11.84, "a": 6.914, "b": 5.383, "c": 6.598, "β": 105.3}, "minus_measured": {"volume": 0.71, "a": -0.202, "b": 0.39, "c": 0.09, "β": -0.32}, "volume_above_measured_percent": 6.3, "vCPU_hours": 0.99, "longest_run": "Our DFT code, HSE06 relaxation (10 atoms, 30 k-points, 10 steps): 2.1 min on 16 vCPUs (AMD EPYC)"}, {"method": "HSE06+D3", "program": "our DFT code", "values": {"volume": 11.01, "a": 7.121, "b": 4.936, "c": 6.489, "β": 105}, "minus_measured": {"volume": -0.12, "a": 0.005, "b": -0.057, "c": -0.019, "β": -0.62}, "volume_above_measured_percent": -1.1, "vCPU_hours": 0.81, "longest_run": "Our DFT code, HSE06+D3 relaxation (10 atoms, 30 k-points, 9 steps): 97 s on 16 vCPUs (AMD EPYC)"}, {"method": "HSEsol", "program": "our DFT code", "values": {"volume": 11.31, "a": 6.981, "b": 5.157, "c": 6.513, "β": 105.25}, "minus_measured": {"volume": 0.18, "a": -0.135, "b": 0.164, "c": 0.005, "β": -0.37}, "volume_above_measured_percent": 1.6, "vCPU_hours": 0.87, "longest_run": "Our DFT code, HSEsol relaxation (10 atoms, 30 k-points, 10 steps): 2.4 min on 16 vCPUs (AMD EPYC)"}, {"method": "PBE0", "program": "our DFT code", "values": {"volume": 11.83, "a": 6.911, "b": 5.385, "c": 6.595, "β": 105.39}, "minus_measured": {"volume": 0.7, "a": -0.205, "b": 0.392, "c": 0.087, "β": -0.23}, "volume_above_measured_percent": 6.2, "vCPU_hours": 0.24, "longest_run": "Our DFT code, PBE0 relaxation (10 atoms, 30 k-points, 8 steps): 21 s on 16 vCPUs (Intel Xeon)"}, {"method": "r²SCAN0", "program": "our DFT code", "values": {"volume": 11.19, "a": 7.045, "b": 5.063, "c": 6.505, "β": 105.4}, "minus_measured": {"volume": 0.06, "a": -0.071, "b": 0.07, "c": -0.003, "β": -0.22}, "volume_above_measured_percent": 0.5, "vCPU_hours": 0.23, "longest_run": "Our DFT code, r²SCAN0 relaxation (10 atoms, 30 k-points, 8 steps): 20 s on 16 vCPUs (AMD EPYC)"}, {"method": "r²SCANh", "program": "our DFT code", "values": {"volume": 11.31, "a": 7.065, "b": 5.084, "c": 6.531, "β": 105.33}, "minus_measured": {"volume": 0.18, "a": -0.051, "b": 0.091, "c": 0.023, "β": -0.29}, "volume_above_measured_percent": 1.6, "vCPU_hours": 0.23, "longest_run": "Our DFT code, r²SCANh relaxation (10 atoms, 30 k-points, 6 steps): 19 s on 16 vCPUs (Intel Xeon)"}], "quantum Monte Carlo and coupled clusters": [{"method": "AFQMC", "program": "Our DFT code; VASP 6.6.1", "structure_from": "r²SCAN", "calculation": "AFQMC on the volume", "qualified_as": {"volume": "in a supercell of 10 atoms, carried to the infinite crystal by the RPA"}, "uncertainty_of_the_calculation": {"volume": 0.2}, "notes": ["Our DFT code calculated the energy by auxiliary-field quantum Monte Carlo (AFQMC) at 10.28, 11.37 and 12.56 Å³ per atom, in a supercell of 10 atoms at one k-point, with a basis made from PBEsol's orbitals. VASP carried it to the infinite crystal by the random-phase approximation (RPA) on Hartree–Fock orbitals. The cell's shape changes as it does under a slight pressure in r²SCAN. At each volume, r²SCAN relaxed the atoms."], "values": {"volume": 11.17}, "minus_measured": {"volume": 0.04}}]}, "without_a_value": [{"methods": ["OFR2 in VASP"], "why": "Our set-up doesn't run it."}], "notes_on_the_results": {"notes_on_several_methods": [{"methods": ["AM05", "BLYP", "PBE", "revPBE", "RPBE", "B3LYP"], "note": "Its relaxation moved far from the starting structure, so its bonding may differ from the real crystal's."}]}}